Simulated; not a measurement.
{"formula": "LiSrBO3", "space_group": "P2_1/c", "property": "cell", "units": {"volume": "Å³ per atom", "a": "Å", "b": "Å", "c": "Å", "β": "degrees"}, "notes": ["The measured volume is a single paper's, mostly at room temperature, and other papers' can differ from it by 1 or 2%.", "A calculated cell leaves out zero-point and thermal expansion, unless its method names them.", "The starting structure is a measured one from the Crystallography Open Database, with 24 atoms in the primitive cell.", "The measured cell has been carried to the calculated one's setting, which needn't be its paper's.", "A method without structure_from relaxed the crystal itself. Its time sums all of its runs on this crystal, with any search of magnetic orders. A method with structure_from starts from that ground state, whose runs its time leaves out, and so does one with relaxed_again_from, which then relaxes the crystal by its own method. Runs on elements and free atoms, which many crystals share, are mostly left out too. Machines differ, so like runs' times can differ severalfold. K-points are counted before symmetry."], "measured": [{"quantity": "volume", "value": 11.64, "conditions": "at an unlisted temperature", "source": "Cheng et al., Chemistry of Materials 13, 1841, 2001; COD 4001744"}, {"quantity": "a", "value": 6.48, "conditions": "at an unlisted temperature", "source": "Cheng et al., Chemistry of Materials 13, 1841, 2001; COD 4001744"}, {"quantity": "b", "value": 6.68, "conditions": "at an unlisted temperature", "source": "Cheng et al., Chemistry of Materials 13, 1841, 2001; COD 4001744"}, {"quantity": "c", "value": 7.702, "conditions": "at an unlisted temperature", "source": "Cheng et al., Chemistry of Materials 13, 1841, 2001; COD 4001744"}, {"quantity": "β", "value": 123.11, "conditions": "at an unlisted temperature", "source": "Cheng et al., Chemistry of Materials 13, 1841, 2001; COD 4001744"}], "calculated": {"the local density approximation": [{"method": "LDA", "program": "our DFT code", "values": {"volume": 11.03, "a": 6.292, "b": 6.621, "c": 7.494, "β": 121.99}, "minus_measured": {"volume": -0.61, "a": -0.188, "b": -0.059, "c": -0.208, "β": -1.12}, "volume_above_measured_percent": -5.2, "vCPU_hours": 0.12, "longest_run": "Our DFT code, LDA single point (24 atoms, 150 k-points): 12 s on 4 vCPUs (AMD EPYC)"}], "GGAs": [{"method": "AM05", "program": "VASP 6.6.1", "values": {"volume": 11.83, "a": 6.593, "b": 6.642, "c": 7.809, "β": 123.87}, "minus_measured": {"volume": 0.19, "a": 0.113, "b": -0.038, "c": 0.107, "β": 0.76}, "volume_above_measured_percent": 1.7}, {"method": "BLYP", "program": "our DFT code", "values": {"volume": 12.49, "a": 6.771, "b": 6.704, "c": 7.986, "β": 124.23}, "minus_measured": {"volume": 0.85, "a": 0.291, "b": 0.024, "c": 0.284, "β": 1.12}, "volume_above_measured_percent": 7.3, "vCPU_hours": 0.12, "longest_run": "Our DFT code, BLYP single point (24 atoms, 36 k-points, spin-polarised): 11 s on 4 vCPUs (AMD EPYC)"}, {"method": "PBE", "program": "VASP 6.6.1", "values": {"volume": 12.14, "a": 6.659, "b": 6.691, "c": 7.872, "β": 123.83}, "minus_measured": {"volume": 0.5, "a": 0.179, "b": 0.011, "c": 0.17, "β": 0.72}, "volume_above_measured_percent": 4.3}, {"method": "PBE", "program": "our DFT code", "values": {"volume": 12.14, "a": 6.666, "b": 6.68, "c": 7.88, "β": 123.9}, "minus_measured": {"volume": 0.5, "a": 0.186, "b": 0.0, "c": 0.178, "β": 0.79}, "volume_above_measured_percent": 4.3, "vCPU_hours": 0.2, "longest_run": "Our DFT code, PBE single point with band energies (24 atoms, 36 k-points, bands at 89 k-points): 16 s on 16 vCPUs (AMD EPYC)"}, {"method": "PBEsol", "program": "our DFT code", "values": {"volume": 11.62, "a": 6.498, "b": 6.645, "c": 7.724, "β": 123.3}, "minus_measured": {"volume": -0.02, "a": 0.018, "b": -0.035, "c": 0.022, "β": 0.19}, "volume_above_measured_percent": -0.2, "vCPU_hours": 0.15, "longest_run": "Our DFT code, PBEsol single point (24 atoms, 36 k-points, spin-polarised): 10 s on 4 vCPUs (AMD EPYC)"}, {"method": "PBEsol", "program": "VASP 6.6.1", "values": {"volume": 11.63, "a": 6.493, "b": 6.656, "c": 7.717, "β": 123.2}, "minus_measured": {"volume": -0.01, "a": 0.013, "b": -0.024, "c": 0.015, "β": 0.09}, "volume_above_measured_percent": -0.1}, {"method": "revPBE", "program": "our DFT code", "values": {"volume": 12.56, "a": 6.787, "b": 6.727, "c": 7.997, "β": 124.36}, "minus_measured": {"volume": 0.92, "a": 0.307, "b": 0.047, "c": 0.295, "β": 1.25}, "volume_above_measured_percent": 7.9, "vCPU_hours": 0.12, "longest_run": "Our DFT code, revPBE single point (24 atoms, 36 k-points, spin-polarised): 10 s on 4 vCPUs (AMD EPYC)"}, {"method": "RPBE", "program": "our DFT code", "values": {"volume": 12.68, "a": 6.819, "b": 6.743, "c": 8.025, "β": 124.43}, "minus_measured": {"volume": 1.04, "a": 0.339, "b": 0.063, "c": 0.323, "β": 1.32}, "volume_above_measured_percent": 9.0, "vCPU_hours": 0.18, "longest_run": "Our DFT code, RPBE single point with band energies (24 atoms, 36 k-points, bands at 85 k-points): 21 s on 16 vCPUs (AMD EPYC)"}], "GGAs with dispersion forces": [{"method": "BEEF-vdW", "program": "VASP 6.6.1", "values": {"volume": 12.26, "a": 6.673, "b": 6.715, "c": 7.882, "β": 123.6}, "minus_measured": {"volume": 0.62, "a": 0.193, "b": 0.035, "c": 0.18, "β": 0.49}, "volume_above_measured_percent": 5.3}, {"method": "optB86b-vdW", "program": "VASP 6.6.1", "values": {"volume": 11.69, "a": 6.435, "b": 6.731, "c": 7.658, "β": 122.23}, "minus_measured": {"volume": 0.05, "a": -0.045, "b": 0.051, "c": -0.044, "β": -0.88}, "volume_above_measured_percent": 0.5}, {"method": "optB88-vdW", "program": "VASP 6.6.1", "values": {"volume": 11.78, "a": 6.479, "b": 6.718, "c": 7.704, "β": 122.52}, "minus_measured": {"volume": 0.14, "a": -0.001, "b": 0.038, "c": 0.002, "β": -0.59}, "volume_above_measured_percent": 1.3}, {"method": "PBE+D3", "program": "our DFT code", "values": {"volume": 11.7, "a": 6.485, "b": 6.685, "c": 7.701, "β": 122.78}, "minus_measured": {"volume": 0.06, "a": 0.005, "b": 0.005, "c": -0.001, "β": -0.33}, "volume_above_measured_percent": 0.5, "vCPU_hours": 0.15, "longest_run": "Our DFT code, PBE+D3 single point with band energies (24 atoms, 36 k-points, bands at 89 k-points): 15 s on 16 vCPUs (Intel Xeon)"}, {"method": "rev-vdW-DF2", "program": "VASP 6.6.1", "values": {"volume": 11.75, "a": 6.47, "b": 6.714, "c": 7.7, "β": 122.57}, "minus_measured": {"volume": 0.11, "a": -0.01, "b": 0.034, "c": -0.002, "β": -0.54}, "volume_above_measured_percent": 0.9}, {"method": "revPBE+D3", "program": "our DFT code", "values": {"volume": 11.67, "a": 6.426, "b": 6.733, "c": 7.642, "β": 122.1}, "minus_measured": {"volume": 0.03, "a": -0.054, "b": 0.053, "c": -0.06, "β": -1.01}, "volume_above_measured_percent": 0.3, "vCPU_hours": 0.13, "longest_run": "Our DFT code, revPBE+D3 single point (24 atoms, 36 k-points, spin-polarised): 11 s on 4 vCPUs (AMD EPYC)"}, {"method": "rVV10", "program": "VASP 6.6.1", "values": {"volume": 11.95, "a": 6.534, "b": 6.723, "c": 7.768, "β": 122.81}, "minus_measured": {"volume": 0.31, "a": 0.054, "b": 0.043, "c": 0.066, "β": -0.3}, "volume_above_measured_percent": 2.7}, {"method": "vdW-DF-cx", "program": "VASP 6.6.1", "values": {"volume": 11.68, "a": 6.437, "b": 6.725, "c": 7.672, "β": 122.47}, "minus_measured": {"volume": 0.04, "a": -0.043, "b": 0.045, "c": -0.03, "β": -0.64}, "volume_above_measured_percent": 0.3}, {"method": "vdW-DF2", "program": "VASP 6.6.1", "values": {"volume": 12.44, "a": 6.697, "b": 6.741, "c": 7.927, "β": 123.45}, "minus_measured": {"volume": 0.8, "a": 0.217, "b": 0.061, "c": 0.225, "β": 0.34}, "volume_above_measured_percent": 6.9}, {"method": "vdW-DF3-opt2", "program": "VASP 6.6.1", "values": {"volume": 11.65, "a": 6.439, "b": 6.711, "c": 7.661, "β": 122.36}, "minus_measured": {"volume": 0.01, "a": -0.041, "b": 0.031, "c": -0.041, "β": -0.75}, "volume_above_measured_percent": 0.1}], "meta-GGAs": [{"method": "LAK", "program": "VASP 6.6.1", "values": {"volume": 11.94, "a": 6.565, "b": 6.7, "c": 7.773, "β": 123.05}, "minus_measured": {"volume": 0.3, "a": 0.085, "b": 0.02, "c": 0.071, "β": -0.06}, "volume_above_measured_percent": 2.6}, {"method": "MS2", "program": "VASP 6.6.1", "values": {"volume": 11.69, "a": 6.502, "b": 6.675, "c": 7.708, "β": 122.97}, "minus_measured": {"volume": 0.05, "a": 0.022, "b": -0.005, "c": 0.006, "β": -0.14}, "volume_above_measured_percent": 0.5}, {"method": "r²SCAN", "program": "our DFT code", "values": {"volume": 11.7, "a": 6.478, "b": 6.699, "c": 7.682, "β": 122.64}, "minus_measured": {"volume": 0.06, "a": -0.002, "b": 0.019, "c": -0.02, "β": -0.47}, "volume_above_measured_percent": 0.5, "vCPU_hours": 0.15, "longest_run": "Our DFT code, r²SCAN single point (24 atoms, 36 k-points, spin-polarised): 12 s on 4 vCPUs (AMD EPYC)"}, {"method": "r²SCAN", "program": "VASP 6.6.1", "values": {"volume": 11.72, "a": 6.496, "b": 6.692, "c": 7.706, "β": 122.88}, "minus_measured": {"volume": 0.08, "a": 0.016, "b": 0.012, "c": 0.004, "β": -0.23}, "volume_above_measured_percent": 0.7}, {"method": "r²SCAN", "program": "ABINIT 10.8.3", "values": {"volume": 11.72, "a": 6.494, "b": 6.69, "c": 7.705, "β": 122.87}, "minus_measured": {"volume": 0.08, "a": 0.014, "b": 0.01, "c": 0.003, "β": -0.24}, "volume_above_measured_percent": 0.7}, {"method": "r²SCAN+D3", "program": "our DFT code", "values": {"volume": 11.38, "a": 6.315, "b": 6.75, "c": 7.479, "β": 121.07}, "minus_measured": {"volume": -0.26, "a": -0.165, "b": 0.07, "c": -0.223, "β": -2.04}, "volume_above_measured_percent": -2.2, "vCPU_hours": 0.22, "longest_run": "Our DFT code, r²SCAN+D3 single point (24 atoms, 150 k-points): 15 s on 16 vCPUs (Intel Xeon)"}, {"method": "r²SCAN+D4", "program": "our DFT code", "values": {"volume": 11.53, "a": 6.394, "b": 6.721, "c": 7.58, "β": 121.88}, "minus_measured": {"volume": -0.11, "a": -0.086, "b": 0.041, "c": -0.122, "β": -1.23}, "volume_above_measured_percent": -0.9, "vCPU_hours": 0.23, "longest_run": "Our DFT code, r²SCAN+D4 single point with band energies (24 atoms, 36 k-points, bands at 89 k-points): 26 s on 16 vCPUs (Intel Xeon)"}, {"method": "r²SCAN+rVV10", "program": "our DFT code", "values": {"volume": 11.32, "a": 6.274, "b": 6.782, "c": 7.41, "β": 120.45}, "minus_measured": {"volume": -0.32, "a": -0.206, "b": 0.102, "c": -0.292, "β": -2.66}, "volume_above_measured_percent": -2.7, "vCPU_hours": 0.27, "longest_run": "Our DFT code, r²SCAN+rVV10 relaxation (24 atoms, 36 k-points, 9 steps): 20 s on 16 vCPUs (AMD EPYC)"}, {"method": "SCAN", "program": "VASP 6.6.1", "values": {"volume": 11.59, "a": 6.461, "b": 6.674, "c": 7.672, "β": 122.79}, "minus_measured": {"volume": -0.05, "a": -0.019, "b": -0.006, "c": -0.03, "β": -0.32}, "volume_above_measured_percent": -0.4}], "hybrid functionals": [{"method": "B3LYP", "program": "our DFT code", "values": {"volume": 12.12, "a": 6.69, "b": 6.653, "c": 7.894, "β": 124.08}, "minus_measured": {"volume": 0.48, "a": 0.21, "b": -0.027, "c": 0.192, "β": 0.97}, "volume_above_measured_percent": 4.2, "vCPU_hours": 0.5, "longest_run": "Our DFT code, r²SCAN single point with band energies (24 atoms, 36 k-points, bands at 85 k-points): 30 s on 16 vCPUs (Intel Xeon)"}, {"method": "HSE06", "program": "our DFT code", "values": {"volume": 11.82, "a": 6.596, "b": 6.638, "c": 7.795, "β": 123.76}, "minus_measured": {"volume": 0.18, "a": 0.116, "b": -0.042, "c": 0.093, "β": 0.65}, "volume_above_measured_percent": 1.6, "vCPU_hours": 0.38, "longest_run": "Our DFT code, HSE06 relaxation (24 atoms, 12 k-points, 7 steps): 26 s on 16 vCPUs (AMD EPYC)"}, {"method": "HSE06", "program": "VASP 6.6.1", "values": {"volume": 11.83, "a": 6.6, "b": 6.638, "c": 7.798, "β": 123.79}, "minus_measured": {"volume": 0.19, "a": 0.12, "b": -0.042, "c": 0.096, "β": 0.68}, "volume_above_measured_percent": 1.7}, {"method": "HSE06+D3", "program": "our DFT code", "values": {"volume": 11.24, "a": 6.327, "b": 6.675, "c": 7.515, "β": 121.78}, "minus_measured": {"volume": -0.4, "a": -0.153, "b": -0.005, "c": -0.187, "β": -1.33}, "volume_above_measured_percent": -3.4, "vCPU_hours": 0.66, "longest_run": "Our DFT code, HSE06+D3 relaxation (24 atoms, 20 k-points, 7 steps): 46 s on 16 vCPUs (Intel Xeon)"}, {"method": "HSEsol", "program": "our DFT code", "values": {"volume": 11.45, "a": 6.465, "b": 6.617, "c": 7.675, "β": 123.2}, "minus_measured": {"volume": -0.19, "a": -0.015, "b": -0.063, "c": -0.027, "β": 0.09}, "volume_above_measured_percent": -1.6, "vCPU_hours": 1.2, "longest_run": "Our DFT code, HSEsol relaxation (24 atoms, 12 k-points, 9 steps): 3.0 min on 16 vCPUs (AMD EPYC)"}, {"method": "PBE0", "program": "our DFT code", "values": {"volume": 11.81, "a": 6.587, "b": 6.64, "c": 7.787, "β": 123.7}, "minus_measured": {"volume": 0.17, "a": 0.107, "b": -0.04, "c": 0.085, "β": 0.59}, "volume_above_measured_percent": 1.5, "vCPU_hours": 0.77, "longest_run": "Our DFT code, PBE0 relaxation (24 atoms, 12 k-points, 7 steps): 99 s on 16 vCPUs (AMD EPYC)"}, {"method": "r²SCAN0", "program": "our DFT code", "values": {"volume": 11.55, "a": 6.462, "b": 6.662, "c": 7.657, "β": 122.77}, "minus_measured": {"volume": -0.09, "a": -0.018, "b": -0.018, "c": -0.045, "β": -0.34}, "volume_above_measured_percent": -0.8, "vCPU_hours": 0.48, "longest_run": "Our DFT code, r²SCAN0 relaxation (24 atoms, 12 k-points, 6 steps): 37 s on 16 vCPUs (Intel Xeon)"}, {"method": "r²SCANh", "program": "our DFT code", "values": {"volume": 11.64, "a": 6.476, "b": 6.682, "c": 7.677, "β": 122.74}, "minus_measured": {"volume": 0.0, "a": -0.004, "b": 0.002, "c": -0.025, "β": -0.37}, "volume_above_measured_percent": 0.1, "vCPU_hours": 0.38, "longest_run": "Our DFT code, r²SCANh relaxation (24 atoms, 12 k-points, 5 steps): 26 s on 16 vCPUs (Intel Xeon)"}]}, "without_a_value": [{"methods": ["revTPSS in VASP"], "why": "Our set-up doesn't run it."}, {"methods": ["r²SCAN-L in VASP"], "why": "Our set-up doesn't run it."}, {"methods": ["OFR2 in VASP"], "why": "Our set-up doesn't run it."}]}